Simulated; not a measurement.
{"formula": "URu2Si2", "space_group": "I4/mmm", "property": "Sommerfeld coefficient", "units": {"Sommerfeld coefficient": "mJ/(mol K²)"}, "notes": ["A measured coefficient includes the enhancement of the electrons' mass by phonons and by spin fluctuations.", "The measured volume is a single paper's, mostly at room temperature, and other papers' can differ from it by 1 or 2%.", "A value from a ground state's bands leaves out spin–orbit coupling.", "The starting structure is a measured one from the Crystallography Open Database, with 5 atoms in the primitive cell.", "Each ground state has the lowest of a few collinear magnetic orders, which needn't be the real crystal's.", "A method without structure_from relaxed the crystal itself. Its time sums all of its runs on this crystal, with any search of magnetic orders. A method with structure_from starts from that ground state, whose runs its time leaves out, and so does one with relaxed_again_from, which then relaxes the crystal by its own method. Runs on elements and free atoms, which many crystals share, are mostly left out too. Machines differ, so like runs' times can differ severalfold. K-points are counted before symmetry."], "notes_on_several_methods": [{"methods": ["LDA's bands alone, averaged over about 0.1 eV", "BLYP's bands alone, averaged over about 0.1 eV", "PBE's bands alone, averaged over about 0.1 eV", "PBEsol's bands alone, averaged over about 0.1 eV", "revPBE's bands alone, averaged over about 0.1 eV", "RPBE's bands alone, averaged over about 0.1 eV", "BEEF-vdW's bands alone, averaged over about 0.1 eV", "optB86b-vdW's bands alone, averaged over about 0.1 eV", "optB88-vdW's bands alone, averaged over about 0.1 eV", "PBE+D3's bands alone, averaged over about 0.1 eV", "rev-vdW-DF2's bands alone, averaged over about 0.1 eV", "revPBE+D3's bands alone, averaged over about 0.1 eV", "rVV10's bands alone, averaged over about 0.1 eV", "vdW-DF2's bands alone, averaged over about 0.1 eV", "LAK's bands alone, averaged over about 0.1 eV", "MS2's bands alone, averaged over about 0.1 eV", "revTPSS's bands alone, averaged over about 0.1 eV", "r²SCAN+D3's bands alone, averaged over about 0.1 eV", "r²SCAN+D4's bands alone, averaged over about 0.1 eV", "SCAN's bands alone, averaged over about 0.1 eV"], "note": "Spin–orbit coupling, which is left out, splits the 5f bands of uranium, and DFT can miss strong correlation in them, so the real states at the Fermi level may be quite different."}], "measured": [{"quantity": "Sommerfeld coefficient", "value": 65, "conditions": "roughly, in the hidden-order phase, from the specific heat", "source": "quoted by Hassinger et al., arXiv:1010.1288, 2010"}], "calculated": {"the local density approximation": [{"method": "LDA's bands alone, averaged over about 0.1 eV", "program": "our DFT code", "qualified_as": {"Sommerfeld coefficient": "in its own antiferromagnetic order"}, "values": {"Sommerfeld coefficient": 12.4}, "minus_measured": {"Sommerfeld coefficient": -52.6}, "volume_above_measured_percent": -4.7, "magnetic_order": "antiferromagnetic", "vCPU_hours": 0.78, "longest_run": "Our DFT code, LDA single point (10 atoms, 576 k-points, spin-polarised): 84 s on 4 vCPUs (Intel Xeon)"}], "GGAs": [{"method": "BLYP's bands alone, averaged over about 0.1 eV", "program": "our DFT code", "qualified_as": {"Sommerfeld coefficient": "in its own antiferromagnetic order"}, "values": {"Sommerfeld coefficient": 10.2}, "minus_measured": {"Sommerfeld coefficient": -54.8}, "volume_above_measured_percent": 6.1, "magnetic_order": "antiferromagnetic", "vCPU_hours": 0.85, "longest_run": "Our DFT code, BLYP single point (10 atoms, 256 k-points, spin-polarised, light settings): 47 s on 4 vCPUs (Intel Xeon)"}, {"method": "PBE's bands alone, averaged over about 0.1 eV", "program": "our DFT code", "qualified_as": {"Sommerfeld coefficient": "in its own antiferromagnetic order"}, "values": {"Sommerfeld coefficient": 11.2}, "minus_measured": {"Sommerfeld coefficient": -53.8}, "volume_above_measured_percent": 0.7, "magnetic_order": "antiferromagnetic", "vCPU_hours": 0.54, "longest_run": "Our DFT code, PBE relaxation (5 atoms, 512 k-points, spin-polarised, 6 steps): 39 s on 4 vCPUs (AMD EPYC)"}, {"method": "PBEsol's bands alone, averaged over about 0.1 eV", "program": "our DFT code", "qualified_as": {"Sommerfeld coefficient": "in its own antiferromagnetic order"}, "values": {"Sommerfeld coefficient": 11.9}, "minus_measured": {"Sommerfeld coefficient": -53.1}, "volume_above_measured_percent": -2.7, "magnetic_order": "antiferromagnetic", "vCPU_hours": 0.92, "longest_run": "Our DFT code, PBEsol single point (10 atoms, 576 k-points, spin-polarised): 95 s on 4 vCPUs (Intel Xeon)"}, {"method": "revPBE's bands alone, averaged over about 0.1 eV", "program": "our DFT code", "qualified_as": {"Sommerfeld coefficient": "in its own antiferromagnetic order"}, "values": {"Sommerfeld coefficient": 10.9}, "minus_measured": {"Sommerfeld coefficient": -54.1}, "volume_above_measured_percent": 2.0, "magnetic_order": "antiferromagnetic", "vCPU_hours": 0.79, "longest_run": "Our DFT code, revPBE relaxation (5 atoms, 512 k-points, spin-polarised, 6 steps): 55 s on 4 vCPUs (Intel Xeon)"}, {"method": "RPBE's bands alone, averaged over about 0.1 eV", "program": "our DFT code", "qualified_as": {"Sommerfeld coefficient": "in its own antiferromagnetic order"}, "values": {"Sommerfeld coefficient": 10.8}, "minus_measured": {"Sommerfeld coefficient": -54.2}, "volume_above_measured_percent": 2.5, "magnetic_order": "antiferromagnetic", "vCPU_hours": 0.67, "longest_run": "Our DFT code, RPBE relaxation (5 atoms, 512 k-points, spin-polarised, 8 steps): 69 s on 4 vCPUs (Intel Xeon)"}], "GGAs with dispersion forces": [{"method": "BEEF-vdW's bands alone, averaged over about 0.1 eV", "program": "VASP 6.6.1", "qualified_as": {"Sommerfeld coefficient": "in its own antiferromagnetic order"}, "values": {"Sommerfeld coefficient": 8.57}, "minus_measured": {"Sommerfeld coefficient": -56.43}, "volume_above_measured_percent": 2.0, "magnetic_order": "antiferromagnetic, undecided"}, {"method": "optB86b-vdW's bands alone, averaged over about 0.1 eV", "program": "VASP 6.6.1", "qualified_as": {"Sommerfeld coefficient": "in its own antiferromagnetic order"}, "values": {"Sommerfeld coefficient": 11.3}, "minus_measured": {"Sommerfeld coefficient": -53.7}, "volume_above_measured_percent": -0.7, "magnetic_order": "antiferromagnetic"}, {"method": "optB88-vdW's bands alone, averaged over about 0.1 eV", "program": "VASP 6.6.1", "qualified_as": {"Sommerfeld coefficient": "in its own antiferromagnetic order"}, "values": {"Sommerfeld coefficient": 10.7}, "minus_measured": {"Sommerfeld coefficient": -54.3}, "volume_above_measured_percent": 1.3, "magnetic_order": "antiferromagnetic"}, {"method": "PBE+D3's bands alone, averaged over about 0.1 eV", "program": "our DFT code", "qualified_as": {"Sommerfeld coefficient": "in its own antiferromagnetic order"}, "values": {"Sommerfeld coefficient": 11.3}, "minus_measured": {"Sommerfeld coefficient": -53.7}, "volume_above_measured_percent": -2.4, "magnetic_order": "antiferromagnetic", "vCPU_hours": 0.55, "longest_run": "Our DFT code, PBE+D3 single point (10 atoms, 576 k-points, spin-polarised): 63 s on 4 vCPUs (AMD EPYC)"}, {"method": "rev-vdW-DF2's bands alone, averaged over about 0.1 eV", "program": "VASP 6.6.1", "qualified_as": {"Sommerfeld coefficient": "in its own antiferromagnetic order"}, "values": {"Sommerfeld coefficient": 11.3}, "minus_measured": {"Sommerfeld coefficient": -53.7}, "volume_above_measured_percent": -0.6, "magnetic_order": "antiferromagnetic"}, {"method": "revPBE+D3's bands alone, averaged over about 0.1 eV", "program": "our DFT code", "qualified_as": {"Sommerfeld coefficient": "in its own antiferromagnetic order"}, "values": {"Sommerfeld coefficient": 11.2}, "minus_measured": {"Sommerfeld coefficient": -53.8}, "volume_above_measured_percent": -3.8, "magnetic_order": "antiferromagnetic", "vCPU_hours": 0.58, "longest_run": "Our DFT code, revPBE+D3 single point (10 atoms, 576 k-points, spin-polarised): 64 s on 4 vCPUs (AMD EPYC)"}, {"method": "rVV10's bands alone, averaged over about 0.1 eV", "program": "VASP 6.6.1", "qualified_as": {"Sommerfeld coefficient": "in its own antiferromagnetic order"}, "values": {"Sommerfeld coefficient": 10.3}, "minus_measured": {"Sommerfeld coefficient": -54.7}, "volume_above_measured_percent": 3.1, "magnetic_order": "antiferromagnetic"}, {"method": "vdW-DF2's bands alone, averaged over about 0.1 eV", "program": "VASP 6.6.1", "qualified_as": {"Sommerfeld coefficient": "in its own ferromagnetic order"}, "values": {"Sommerfeld coefficient": 7.22}, "minus_measured": {"Sommerfeld coefficient": -57.78}, "volume_above_measured_percent": 9.3, "magnetic_order": "ferromagnetic, undecided"}], "meta-GGAs": [{"method": "LAK's bands alone, averaged over about 0.1 eV", "program": "VASP 6.6.1", "qualified_as": {"Sommerfeld coefficient": "in its own antiferromagnetic order"}, "values": {"Sommerfeld coefficient": 5.89}, "minus_measured": {"Sommerfeld coefficient": -59.11}, "volume_above_measured_percent": 3.9, "magnetic_order": "antiferromagnetic, undecided"}, {"method": "MS2's bands alone, averaged over about 0.1 eV", "program": "VASP 6.6.1", "qualified_as": {"Sommerfeld coefficient": "in its own antiferromagnetic order"}, "values": {"Sommerfeld coefficient": 8.77}, "minus_measured": {"Sommerfeld coefficient": -56.23}, "volume_above_measured_percent": -1.8, "magnetic_order": "antiferromagnetic"}, {"method": "revTPSS's bands alone, averaged over about 0.1 eV", "program": "VASP 6.6.1", "qualified_as": {"Sommerfeld coefficient": "in its own antiferromagnetic order"}, "values": {"Sommerfeld coefficient": 10.1}, "minus_measured": {"Sommerfeld coefficient": -54.9}, "volume_above_measured_percent": -2.2, "magnetic_order": "antiferromagnetic"}, {"method": "r²SCAN's bands alone, averaged over about 0.1 eV", "program": "our DFT code", "qualified_as": {"Sommerfeld coefficient": "in its own ferromagnetic order"}, "notes": ["DFT can miss strong correlation in the 5f bands of uranium, so the real states at the Fermi level may be quite different."], "values": {"Sommerfeld coefficient": 5.76}, "minus_measured": {"Sommerfeld coefficient": -59.24}, "volume_above_measured_percent": 1.2, "magnetic_order": "ferromagnetic, undecided", "vCPU_hours": 1.7, "longest_run": "Our DFT code, r²SCAN relaxation (20 atoms, 120 k-points, spin-polarised, 4 steps): 85 s on 16 vCPUs (AMD EPYC)"}, {"method": "r²SCAN+D3's bands alone, averaged over about 0.1 eV", "program": "our DFT code", "qualified_as": {"Sommerfeld coefficient": "in its own ferromagnetic order"}, "values": {"Sommerfeld coefficient": 5.87}, "minus_measured": {"Sommerfeld coefficient": -59.13}, "volume_above_measured_percent": -0.3, "magnetic_order": "ferromagnetic, undecided", "vCPU_hours": 1.7, "longest_run": "Our DFT code, r²SCAN+D3 relaxation (20 atoms, 120 k-points, spin-polarised, 5 steps): 76 s on 16 vCPUs (AMD EPYC)"}, {"method": "r²SCAN+D4's bands alone, averaged over about 0.1 eV", "program": "our DFT code", "qualified_as": {"Sommerfeld coefficient": "in its own ferromagnetic order"}, "values": {"Sommerfeld coefficient": 5.83}, "minus_measured": {"Sommerfeld coefficient": -59.17}, "volume_above_measured_percent": 0.3, "magnetic_order": "ferromagnetic, undecided", "vCPU_hours": 1.9, "longest_run": "Our DFT code, r²SCAN+D4 relaxation (20 atoms, 120 k-points, spin-polarised, 5 steps): 1.9 min on 16 vCPUs (Intel Xeon)"}, {"method": "r²SCAN+rVV10's bands alone, averaged over about 0.1 eV", "program": "our DFT code", "qualified_as": {"Sommerfeld coefficient": "in its own ferromagnetic order"}, "notes": ["DFT can miss strong correlation in the 5f bands of uranium, so the real states at the Fermi level may be quite different."], "values": {"Sommerfeld coefficient": 5.89}, "minus_measured": {"Sommerfeld coefficient": -59.11}, "volume_above_measured_percent": 0.3, "magnetic_order": "ferromagnetic, undecided", "vCPU_hours": 2.6, "longest_run": "Our DFT code, r²SCAN+rVV10 relaxation (20 atoms, 120 k-points, spin-polarised, 5 steps): 1.9 min on 16 vCPUs (AMD EPYC)"}, {"method": "SCAN's bands alone, averaged over about 0.1 eV", "program": "VASP 6.6.1", "qualified_as": {"Sommerfeld coefficient": "in its own ferromagnetic order"}, "notes": ["In our first four compounds of uranium, SCAN in VASP lay unusually far from r²SCAN, by 0.6 to 0.9 eV per U and 3 to 5% in volume. We haven't checked whether that comes from the functional or from its PAW file, which was made for PBE."], "values": {"Sommerfeld coefficient": 5.86}, "minus_measured": {"Sommerfeld coefficient": -59.14}, "volume_above_measured_percent": -0.5, "magnetic_order": "ferromagnetic"}]}, "without_a_value": [{"methods": ["AM05 in VASP", "vdW-DF-cx in VASP", "vdW-DF3-opt2 in VASP", "OFR2 in VASP"], "why": "It gave no result. The electrons settled in another state when the bands were calculated."}, {"methods": ["r²SCAN-L in VASP"], "why": "It gave no result. The electrons did not reach self-consistency."}]}